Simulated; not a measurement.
{"formula": "KYbSiS4", "space_group": "P2_1", "property": "cell", "units": {"volume": "Å³ per atom", "a": "Å", "b": "Å", "c": "Å", "β": "degrees"}, "notes": ["The measured volume is a single paper's, mostly at room temperature, and other papers' can differ from it by 1 or 2%.", "A calculated cell leaves out zero-point and thermal expansion, unless its method names them.", "The starting structure is a measured one from the Crystallography Open Database, with 14 atoms in the primitive cell.", "Each ground state has the lowest of a few collinear magnetic orders, which needn't be the real crystal's.", "The measured cell has been carried to the calculated one's setting, which needn't be its paper's.", "A method without structure_from relaxed the crystal itself. Its time sums all of its runs on this crystal, with any search of magnetic orders. A method with structure_from starts from that ground state, whose runs its time leaves out, and so does one with relaxed_again_from, which then relaxes the crystal by its own method. Runs on elements and free atoms, which many crystals share, are mostly left out too. Machines differ, so like runs' times can differ severalfold. K-points are counted before symmetry."], "notes_on_several_methods": [{"methods": ["LDA", "AM05", "BLYP", "PBE", "PBEsol", "revPBE", "RPBE", "BEEF-vdW", "optB86b-vdW", "optB88-vdW", "PBE+D3", "rev-vdW-DF2", "revPBE+D3", "rVV10", "vdW-DF-cx", "vdW-DF2", "vdW-DF3-opt2", "revTPSS"], "note": "The ground state's runs didn't search the filling of the open d or f shell, so a state of lower energy, perhaps with a gap, may have been missed."}], "measured": [{"quantity": "volume", "value": 24.1, "conditions": "at 298 K", "source": "Zeitschrift für Kristallographie - New Crystal Structures 220, 293, 2005; COD 8102900"}, {"quantity": "a", "value": 6.316, "conditions": "at 298 K", "source": "Zeitschrift für Kristallographie - New Crystal Structures 220, 293, 2005; COD 8102900"}, {"quantity": "b", "value": 6.557, "conditions": "at 298 K", "source": "Zeitschrift für Kristallographie - New Crystal Structures 220, 293, 2005; COD 8102900"}, {"quantity": "c", "value": 8.571, "conditions": "at 298 K", "source": "Zeitschrift für Kristallographie - New Crystal Structures 220, 293, 2005; COD 8102900"}, {"quantity": "β", "value": 108.09, "conditions": "at 298 K", "source": "Zeitschrift für Kristallographie - New Crystal Structures 220, 293, 2005; COD 8102900"}], "calculated": {"the local density approximation": [{"method": "LDA", "program": "our DFT code", "values": {"volume": 22.2, "a": 6.325, "b": 6.122, "c": 8.436, "β": 107.92}, "minus_measured": {"volume": -1.9, "a": 0.009, "b": -0.435, "c": -0.135, "β": -0.17}, "volume_above_measured_percent": -7.9, "magnetic_order": "antiferromagnetic, undecided", "vCPU_hours": 9.9, "longest_run": "Our DFT code, LDA single point with band energies (28 atoms, 140 k-points, bands at 208 k-points, spin-polarised): 6.5 min on 16 vCPUs (AMD EPYC)"}], "GGAs": [{"method": "AM05", "program": "VASP 6.6.1", "values": {"volume": 24.62, "a": 6.394, "b": 6.502, "c": 8.688, "β": 107.39}, "minus_measured": {"volume": 0.52, "a": 0.078, "b": -0.055, "c": 0.117, "β": -0.7}, "volume_above_measured_percent": 2.1, "magnetic_order": "ferromagnetic, undecided"}, {"method": "BLYP", "program": "our DFT code", "values": {"volume": 27.51, "a": 6.65, "b": 6.843, "c": 8.806, "β": 106.02}, "minus_measured": {"volume": 3.41, "a": 0.334, "b": 0.286, "c": 0.235, "β": -2.07}, "volume_above_measured_percent": 14.2, "magnetic_order": "antiferromagnetic, undecided", "vCPU_hours": 12, "longest_run": "Our DFT code, BLYP single point with band energies (28 atoms, 120 k-points, bands at 150 k-points, spin-polarised): 14 min on 16 vCPUs (Intel Xeon)"}, {"method": "PBE", "program": "VASP 6.6.1", "values": {"volume": 25.51, "a": 6.483, "b": 6.636, "c": 8.69, "β": 107.2}, "minus_measured": {"volume": 1.41, "a": 0.167, "b": 0.079, "c": 0.119, "β": -0.89}, "volume_above_measured_percent": 5.8, "magnetic_order": "ferromagnetic, undecided"}, {"method": "PBE", "program": "our DFT code", "values": {"volume": 25.58, "a": 6.488, "b": 6.641, "c": 8.701, "β": 107.16}, "minus_measured": {"volume": 1.48, "a": 0.172, "b": 0.084, "c": 0.13, "β": -0.93}, "volume_above_measured_percent": 6.1, "magnetic_order": "antiferromagnetic, undecided", "vCPU_hours": 10, "longest_run": "Our DFT code, PBE single point with band energies (28 atoms, 120 k-points, bands at 196 k-points, spin-polarised): 12 min on 16 vCPUs (AMD EPYC)"}, {"method": "PBEsol", "program": "our DFT code", "notes": ["PBEsol puts Yb's filled 4f levels too high, which narrows the gap of a compound of divalent Yb or closes it, and its volume can be 10% too small."], "values": {"volume": 23.82, "a": 6.358, "b": 6.426, "c": 8.575, "β": 107.84}, "minus_measured": {"volume": -0.28, "a": 0.042, "b": -0.131, "c": 0.004, "β": -0.25}, "volume_above_measured_percent": -1.2, "magnetic_order": "ferromagnetic, undecided", "vCPU_hours": 5.8, "longest_run": "Our DFT code, PBEsol relaxation (14 atoms, 120 k-points, spin-polarised, 19 steps): 4.9 min on 16 vCPUs (AMD EPYC)"}, {"method": "PBEsol", "program": "VASP 6.6.1", "values": {"volume": 23.79, "a": 6.358, "b": 6.415, "c": 8.577, "β": 107.83}, "minus_measured": {"volume": -0.31, "a": 0.042, "b": -0.142, "c": 0.006, "β": -0.26}, "volume_above_measured_percent": -1.3, "magnetic_order": "ferromagnetic, undecided"}, {"method": "revPBE", "program": "our DFT code", "values": {"volume": 27.13, "a": 6.575, "b": 6.778, "c": 8.892, "β": 106.59}, "minus_measured": {"volume": 3.03, "a": 0.259, "b": 0.221, "c": 0.321, "β": -1.5}, "volume_above_measured_percent": 12.6, "magnetic_order": "antiferromagnetic, undecided", "vCPU_hours": 9.3, "longest_run": "Our DFT code, revPBE single point (28 atoms, 120 k-points, spin-polarised): 5.7 min on 16 vCPUs (Intel Xeon)"}, {"method": "RPBE", "program": "our DFT code", "values": {"volume": 27.48, "a": 6.602, "b": 6.817, "c": 8.915, "β": 106.51}, "minus_measured": {"volume": 3.38, "a": 0.286, "b": 0.26, "c": 0.344, "β": -1.58}, "volume_above_measured_percent": 14.0, "magnetic_order": "antiferromagnetic, undecided", "vCPU_hours": 8.4, "longest_run": "Our DFT code, RPBE single point with band energies (28 atoms, 120 k-points, bands at 150 k-points, spin-polarised): 5.7 min on 16 vCPUs (AMD EPYC)"}], "GGAs with dispersion forces": [{"method": "BEEF-vdW", "program": "VASP 6.6.1", "values": {"volume": 25.84, "a": 6.538, "b": 6.688, "c": 8.673, "β": 107.41}, "minus_measured": {"volume": 1.74, "a": 0.222, "b": 0.131, "c": 0.102, "β": -0.68}, "volume_above_measured_percent": 7.2, "magnetic_order": "ferromagnetic, undecided"}, {"method": "optB86b-vdW", "program": "VASP 6.6.1", "values": {"volume": 23.91, "a": 6.392, "b": 6.475, "c": 8.515, "β": 108.22}, "minus_measured": {"volume": -0.19, "a": 0.076, "b": -0.082, "c": -0.056, "β": 0.13}, "volume_above_measured_percent": -0.8, "magnetic_order": "ferromagnetic, undecided"}, {"method": "optB88-vdW", "program": "VASP 6.6.1", "values": {"volume": 24.31, "a": 6.437, "b": 6.549, "c": 8.488, "β": 108.01}, "minus_measured": {"volume": 0.21, "a": 0.121, "b": -0.008, "c": -0.083, "β": -0.08}, "volume_above_measured_percent": 0.9, "magnetic_order": "ferromagnetic, undecided"}, {"method": "PBE+D3", "program": "our DFT code", "values": {"volume": 23.62, "a": 6.361, "b": 6.428, "c": 8.526, "β": 108.45}, "minus_measured": {"volume": -0.48, "a": 0.045, "b": -0.129, "c": -0.045, "β": 0.36}, "volume_above_measured_percent": -2.0, "magnetic_order": "ferromagnetic, undecided", "vCPU_hours": 7.7, "longest_run": "Our DFT code, PBE+D3 relaxation (14 atoms, 120 k-points, spin-polarised, 17 steps): 10 min on 16 vCPUs (Intel Xeon)"}, {"method": "rev-vdW-DF2", "program": "VASP 6.6.1", "values": {"volume": 23.99, "a": 6.407, "b": 6.481, "c": 8.511, "β": 108.09}, "minus_measured": {"volume": -0.11, "a": 0.091, "b": -0.076, "c": -0.06, "β": 0.0}, "volume_above_measured_percent": -0.4, "magnetic_order": "ferromagnetic, undecided"}, {"method": "revPBE+D3", "program": "our DFT code", "values": {"volume": 23.25, "a": 6.319, "b": 6.36, "c": 8.572, "β": 109.14}, "minus_measured": {"volume": -0.85, "a": 0.003, "b": -0.197, "c": 0.001, "β": 1.05}, "volume_above_measured_percent": -3.6, "magnetic_order": "ferromagnetic, undecided", "vCPU_hours": 8.3, "longest_run": "Our DFT code, revPBE+D3 relaxation (14 atoms, 120 k-points, spin-polarised, 19 steps): 7.3 min on 16 vCPUs (AMD EPYC)"}, {"method": "rVV10", "program": "VASP 6.6.1", "values": {"volume": 24.48, "a": 6.463, "b": 6.581, "c": 8.473, "β": 107.99}, "minus_measured": {"volume": 0.38, "a": 0.147, "b": 0.024, "c": -0.098, "β": -0.1}, "volume_above_measured_percent": 1.6, "magnetic_order": "ferromagnetic, undecided"}, {"method": "vdW-DF-cx", "program": "VASP 6.6.1", "values": {"volume": 23.75, "a": 6.368, "b": 6.398, "c": 8.6, "β": 108.39}, "minus_measured": {"volume": -0.35, "a": 0.052, "b": -0.159, "c": 0.029, "β": 0.3}, "volume_above_measured_percent": -1.5, "magnetic_order": "ferromagnetic, undecided"}, {"method": "vdW-DF2", "program": "VASP 6.6.1", "values": {"volume": 26.3, "a": 6.629, "b": 6.78, "c": 8.583, "β": 107.36}, "minus_measured": {"volume": 2.2, "a": 0.313, "b": 0.223, "c": 0.012, "β": -0.73}, "volume_above_measured_percent": 9.1, "magnetic_order": "antiferromagnetic, undecided"}, {"method": "vdW-DF3-opt2", "program": "VASP 6.6.1", "values": {"volume": 23.7, "a": 6.388, "b": 6.456, "c": 8.462, "β": 108.03}, "minus_measured": {"volume": -0.4, "a": 0.072, "b": -0.101, "c": -0.109, "β": -0.06}, "volume_above_measured_percent": -1.7, "magnetic_order": "ferromagnetic, undecided"}], "meta-GGAs": [{"method": "LAK", "program": "VASP 6.6.1", "values": {"volume": 24.77, "a": 6.437, "b": 6.663, "c": 8.466, "β": 107.23}, "minus_measured": {"volume": 0.67, "a": 0.121, "b": 0.106, "c": -0.105, "β": -0.86}, "volume_above_measured_percent": 2.8, "magnetic_order": "ferromagnetic, undecided"}, {"method": "MS2", "program": "VASP 6.6.1", "values": {"volume": 24.65, "a": 6.393, "b": 6.61, "c": 8.542, "β": 107.06}, "minus_measured": {"volume": 0.55, "a": 0.077, "b": 0.053, "c": -0.029, "β": -1.03}, "volume_above_measured_percent": 2.3, "magnetic_order": "ferromagnetic, undecided"}, {"method": "revTPSS", "program": "VASP 6.6.1", "values": {"volume": 24.96, "a": 6.402, "b": 6.604, "c": 8.652, "β": 107.16}, "minus_measured": {"volume": 0.86, "a": 0.086, "b": 0.047, "c": 0.081, "β": -0.93}, "volume_above_measured_percent": 3.6, "magnetic_order": "antiferromagnetic, undecided"}, {"method": "r²SCAN", "program": "our DFT code", "values": {"volume": 24.66, "a": 6.398, "b": 6.619, "c": 8.54, "β": 107.35}, "minus_measured": {"volume": 0.56, "a": 0.082, "b": 0.062, "c": -0.031, "β": -0.74}, "volume_above_measured_percent": 2.3, "magnetic_order": "antiferromagnetic", "vCPU_hours": 8.2, "longest_run": "Our DFT code, r²SCAN relaxation (14 atoms, 120 k-points, spin-polarised, 16 steps): 8.3 min on 16 vCPUs (AMD EPYC)"}, {"method": "r²SCAN", "program": "VASP 6.6.1", "values": {"volume": 24.78, "a": 6.409, "b": 6.625, "c": 8.553, "β": 107.21}, "minus_measured": {"volume": 0.68, "a": 0.093, "b": 0.068, "c": -0.018, "β": -0.88}, "volume_above_measured_percent": 2.8, "magnetic_order": "antiferromagnetic"}, {"method": "r²SCAN+D3", "program": "our DFT code", "values": {"volume": 23.84, "a": 6.347, "b": 6.558, "c": 8.418, "β": 107.77}, "minus_measured": {"volume": -0.26, "a": 0.031, "b": 0.001, "c": -0.153, "β": -0.32}, "volume_above_measured_percent": -1.1, "magnetic_order": "antiferromagnetic", "vCPU_hours": 11, "longest_run": "Our DFT code, r²SCAN+D3 relaxation (14 atoms, 120 k-points, spin-polarised, 16 steps): 14 min on 16 vCPUs (AMD EPYC)"}, {"method": "r²SCAN+D4", "program": "our DFT code", "values": {"volume": 24.13, "a": 6.365, "b": 6.579, "c": 8.464, "β": 107.63}, "minus_measured": {"volume": 0.03, "a": 0.049, "b": 0.022, "c": -0.107, "β": -0.46}, "volume_above_measured_percent": 0.1, "magnetic_order": "antiferromagnetic", "vCPU_hours": 8.5, "longest_run": "Our DFT code, r²SCAN+D4 relaxation (14 atoms, 120 k-points, spin-polarised, 15 steps): 7.2 min on 16 vCPUs (AMD EPYC)"}, {"method": "r²SCAN+rVV10", "program": "our DFT code", "values": {"volume": 23.92, "a": 6.351, "b": 6.565, "c": 8.435, "β": 107.77}, "minus_measured": {"volume": -0.18, "a": 0.035, "b": 0.008, "c": -0.136, "β": -0.32}, "volume_above_measured_percent": -0.7, "magnetic_order": "antiferromagnetic", "vCPU_hours": 23, "longest_run": "Our DFT code, r²SCAN+rVV10 relaxation (14 atoms, 120 k-points, spin-polarised, 17 steps): 33 min on 16 vCPUs (Intel Xeon)"}, {"method": "SCAN", "program": "VASP 6.6.1", "values": {"volume": 24.19, "a": 6.364, "b": 6.576, "c": 8.477, "β": 107.32}, "minus_measured": {"volume": 0.09, "a": 0.048, "b": 0.019, "c": -0.094, "β": -0.77}, "volume_above_measured_percent": 0.4, "magnetic_order": "antiferromagnetic"}], "hybrid functionals": [{"method": "B3LYP", "program": "our DFT code", "values": {"volume": 26.15, "a": 6.499, "b": 6.72, "c": 8.733, "β": 106.31}, "minus_measured": {"volume": 2.05, "a": 0.183, "b": 0.163, "c": 0.162, "β": -1.78}, "volume_above_measured_percent": 8.5, "magnetic_order": "antiferromagnetic, undecided", "vCPU_hours": 165, "longest_run": "Our DFT code, B3LYP relaxation (28 atoms, 15 k-points, spin-polarised, 8 steps): 3.0 h on 32 vCPUs (Intel Xeon)"}, {"method": "HSE06", "program": "our DFT code", "values": {"volume": 24.77, "a": 6.373, "b": 6.591, "c": 8.639, "β": 107.08}, "minus_measured": {"volume": 0.67, "a": 0.057, "b": 0.034, "c": 0.068, "β": -1.01}, "volume_above_measured_percent": 2.8, "magnetic_order": "antiferromagnetic, undecided", "vCPU_hours": 126, "longest_run": "Our DFT code, HSE06 relaxation (28 atoms, 15 k-points, spin-polarised, 6 steps): 2.2 h on 32 vCPUs (AMD EPYC)"}, {"method": "HSE06+D3", "program": "our DFT code", "values": {"volume": 22.76, "a": 6.24, "b": 6.449, "c": 8.34, "β": 108.24}, "minus_measured": {"volume": -1.34, "a": -0.076, "b": -0.108, "c": -0.231, "β": 0.15}, "volume_above_measured_percent": -5.5, "magnetic_order": "antiferromagnetic, undecided", "vCPU_hours": 160, "longest_run": "Our DFT code, HSE06+D3 relaxation (28 atoms, 15 k-points, spin-polarised, 7 steps): 2.8 h on 32 vCPUs (AMD EPYC)"}, {"method": "HSEsol", "program": "our DFT code", "values": {"volume": 23.77, "a": 6.297, "b": 6.508, "c": 8.51, "β": 107.37}, "minus_measured": {"volume": -0.33, "a": -0.019, "b": -0.049, "c": -0.061, "β": -0.72}, "volume_above_measured_percent": -1.4, "magnetic_order": "antiferromagnetic, undecided", "vCPU_hours": 172, "longest_run": "Our DFT code, HSEsol relaxation (14 atoms, 30 k-points, spin-polarised, 8 steps): 3.0 h on 16 vCPUs (Intel Xeon)"}, {"method": "PBE0", "program": "our DFT code", "values": {"volume": 24.75, "a": 6.369, "b": 6.59, "c": 8.639, "β": 107.12}, "minus_measured": {"volume": 0.65, "a": 0.053, "b": 0.033, "c": 0.068, "β": -0.97}, "volume_above_measured_percent": 2.7, "magnetic_order": "antiferromagnetic, undecided", "vCPU_hours": 136, "longest_run": "Our DFT code, PBE0 relaxation (28 atoms, 15 k-points, spin-polarised, 7 steps): 1.8 h on 32 vCPUs (AMD EPYC)"}, {"method": "r²SCAN0", "program": "our DFT code", "values": {"volume": 24.28, "a": 6.34, "b": 6.569, "c": 8.551, "β": 107.37}, "minus_measured": {"volume": 0.18, "a": 0.024, "b": 0.012, "c": -0.02, "β": -0.72}, "volume_above_measured_percent": 0.7, "magnetic_order": "antiferromagnetic, undecided", "vCPU_hours": 183, "longest_run": "Our DFT code, r²SCAN0 relaxation (28 atoms, 15 k-points, spin-polarised, 7 steps): 3.1 h on 32 vCPUs (Intel Xeon)"}, {"method": "r²SCANh", "program": "our DFT code", "values": {"volume": 24.43, "a": 6.364, "b": 6.589, "c": 8.543, "β": 107.3}, "minus_measured": {"volume": 0.33, "a": 0.048, "b": 0.032, "c": -0.028, "β": -0.79}, "volume_above_measured_percent": 1.4, "magnetic_order": "antiferromagnetic, undecided", "vCPU_hours": 70, "longest_run": "Our DFT code, r²SCANh relaxation (28 atoms, 15 k-points, spin-polarised, 6 steps): 57 min on 32 vCPUs (AMD EPYC)"}]}, "without_a_value": [{"methods": ["r²SCAN-L in VASP"], "why": "It gave no result. The electrons did not reach self-consistency."}, {"methods": ["OFR2 in VASP"], "why": "Our set-up doesn't run it."}]}